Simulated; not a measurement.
{"formula": "MgI2", "space_group": "P-3m1", "property": "formation and cohesive energy", "units": {"formation energy": "eV per atom", "cohesive energy": "eV per atom"}, "notes": ["A measured enthalpy of formation is usually for about 298 K, and from the elements in their standard states. It includes zero-point motion and the heat that the compound and its elements take up from 0 K, which a calculated formation energy leaves out.", "The measured volume is a single paper's, mostly at room temperature, and other papers' can differ from it by 1 or 2%.", "The starting structure is a measured one from the Crystallography Open Database, with 3 atoms in the primitive cell.", "A method without structure_from relaxed the crystal itself. Its time sums all of its runs on this crystal, with any search of magnetic orders. A method with structure_from starts from that ground state, whose runs its time leaves out, and so does one with relaxed_again_from, which then relaxes the crystal by its own method. Runs on elements and free atoms, which many crystals share, are mostly left out too. Machines differ, so like runs' times can differ severalfold. K-points are counted before symmetry."], "caution": "Some of these results are doubtful; see the notes after them.", "measured": [{"quantity": "enthalpy of formation", "value": -1.273, "conditions": "at 298 K, from the enthalpy of solution, taken here to be of the form with space group P-3m1", "source": "Finch et al., Canadian Journal of Chemistry, 1968"}, {"quantity": "cohesive energy", "value": 2.52, "conditions": "as an enthalpy, which we made from the first enthalpy of formation above and the elements' measured enthalpies of atomisation at 298 K", "source": "for the elements, Cox et al., CODATA Key Values for Thermodynamics, 1989", "remark": "Vibrations, and the free atoms' spin–orbit coupling, usually put such a value below the cohesive energy that is calculated without them, most of all with light or with heavy elements."}], "calculated": {"learned potentials": [{"method": "MACE-MPA-0 (a learned potential that was trained on PBE), at its own relaxed structure and not DFT's", "program": "UPET 0.3.1; MACE 0.3.16; ASE 3.30", "values": {"formation energy": -1.064}, "minus_measured": {"formation energy": 0.209}, "vCPU_hours": 0.24, "longest_run": "The learned potentials MACE-MPA-0, PET-MAD, PET-OMat and PET-OMATPES, relaxation in each (12 atoms): 37 s on 4 vCPUs (AMD EPYC)", "time_is_shared_with": ["PET-MAD"]}, {"method": "PET-MAD (a learned potential that was trained on r²SCAN), at its own relaxed structure and not DFT's", "program": "UPET 0.3.1; MACE 0.3.16; ASE 3.30", "values": {"formation energy": -1.235}, "minus_measured": {"formation energy": 0.038}, "vCPU_hours": 0.24, "longest_run": "The learned potentials MACE-MPA-0, PET-MAD, PET-OMat and PET-OMATPES, relaxation in each (12 atoms): 37 s on 4 vCPUs (AMD EPYC)", "time_is_shared_with": ["MACE-MPA-0"]}], "the local density approximation": [{"method": "LDA", "program": "our DFT code", "notes": ["Its PAW files were made for PBE, and in tests two programs' LDA formation energies typically differed by 0.01 eV per atom, and by 0.02 in oxides."], "values": {"formation energy": -1.072}, "minus_measured": {"formation energy": 0.201}, "volume_above_measured_percent": -6.2, "vCPU_hours": 0.019, "longest_run": "Our DFT code, LDA relaxation (3 atoms, 144 k-points, 6 steps): 4 s on 4 vCPUs (AMD EPYC)"}], "GGAs": [{"method": "BLYP", "program": "our DFT code", "caution": "Some of these results are doubtful; see the notes after them.", "values": {"formation energy": -1.126}, "minus_measured": {"formation energy": 0.147}, "volume_above_measured_percent": 87.5, "vCPU_hours": 0.036, "longest_run": "Our DFT code, BLYP relaxation (3 atoms, 144 k-points, 30 steps): 17 s on 4 vCPUs (AMD EPYC)"}, {"method": "PBE", "program": "VASP 6.6.1", "values": {"formation energy": -1.061}, "minus_measured": {"formation energy": 0.212}, "volume_above_measured_percent": 17.3}, {"method": "PBE", "program": "our DFT code", "values": {"formation energy": -1.068}, "minus_measured": {"formation energy": 0.205}, "volume_above_measured_percent": 17.4, "vCPU_hours": 0.019, "longest_run": "Our DFT code, PBE relaxation (3 atoms, 144 k-points, 9 steps): 4 s on 4 vCPUs (AMD EPYC)"}, {"method": "PBEsol", "program": "our DFT code", "values": {"formation energy": -1.066}, "minus_measured": {"formation energy": 0.207}, "volume_above_measured_percent": 1.2, "vCPU_hours": 0.019, "longest_run": "Our DFT code, PBEsol relaxation (3 atoms, 144 k-points, 7 steps): 4 s on 4 vCPUs (AMD EPYC)"}, {"method": "PBEsol", "program": "VASP 6.6.1", "values": {"formation energy": -1.06}, "minus_measured": {"formation energy": 0.213}, "volume_above_measured_percent": 1.4}, {"method": "revPBE", "program": "our DFT code", "caution": "Some of these results are doubtful; see the notes after them.", "values": {"formation energy": -1.056}, "minus_measured": {"formation energy": 0.217}, "volume_above_measured_percent": 46.0, "vCPU_hours": 0.037, "longest_run": "Our DFT code, revPBE relaxation (3 atoms, 144 k-points, 15 steps): 7 s on 4 vCPUs (AMD EPYC)"}, {"method": "RPBE", "program": "our DFT code", "caution": "Some of these results are doubtful; see the notes after them.", "values": {"formation energy": -1.049}, "minus_measured": {"formation energy": 0.224}, "volume_above_measured_percent": 34.2, "vCPU_hours": 0.021, "longest_run": "Our DFT code, RPBE relaxation (3 atoms, 144 k-points, 10 steps): 5 s on 4 vCPUs (AMD EPYC)"}], "GGAs with dispersion forces": [{"method": "BEEF-vdW", "program": "VASP 6.6.1", "values": {"formation energy": -1.07}, "minus_measured": {"formation energy": 0.203}, "volume_above_measured_percent": 11.1}, {"method": "optB86b-vdW", "program": "VASP 6.6.1", "values": {"formation energy": -1.091}, "minus_measured": {"formation energy": 0.182}, "volume_above_measured_percent": 0.1}, {"method": "optB88-vdW", "program": "VASP 6.6.1", "values": {"formation energy": -1.124}, "minus_measured": {"formation energy": 0.149}, "volume_above_measured_percent": 1.4}, {"method": "PBE+D3", "program": "our DFT code", "values": {"formation energy": -1.071}, "minus_measured": {"formation energy": 0.202}, "volume_above_measured_percent": -1.9, "vCPU_hours": 0.018, "longest_run": "Our DFT code, PBE+D3 relaxation (3 atoms, 450 k-points, 4 steps): 4 s on 4 vCPUs (AMD EPYC)"}, {"method": "rev-vdW-DF2", "program": "VASP 6.6.1", "values": {"formation energy": -1.086}, "minus_measured": {"formation energy": 0.187}, "volume_above_measured_percent": 0.3}, {"method": "revPBE+D3", "program": "our DFT code", "values": {"formation energy": -1.083}, "minus_measured": {"formation energy": 0.19}, "volume_above_measured_percent": -4.2, "vCPU_hours": 0.019, "longest_run": "Our DFT code, revPBE+D3 relaxation (3 atoms, 450 k-points, 4 steps): 4 s on 4 vCPUs (AMD EPYC)"}, {"method": "rVV10", "program": "VASP 6.6.1", "values": {"formation energy": -1.05}, "minus_measured": {"formation energy": 0.223}, "volume_above_measured_percent": 2.0}, {"method": "vdW-DF-cx", "program": "VASP 6.6.1", "values": {"formation energy": -1.09}, "minus_measured": {"formation energy": 0.183}, "volume_above_measured_percent": -0.3}, {"method": "vdW-DF2", "program": "VASP 6.6.1", "values": {"formation energy": -1.11}, "minus_measured": {"formation energy": 0.163}, "volume_above_measured_percent": 10.5}, {"method": "vdW-DF3-opt2", "program": "VASP 6.6.1", "values": {"formation energy": -1.08}, "minus_measured": {"formation energy": 0.193}, "volume_above_measured_percent": -1.0}, {"method": "BEEF-vdW, with its ensemble's spread", "program": "VASP 6.6.1", "relaxed_again_from": "r²SCAN+rVV10", "uncertainty_of_the_calculation": {"formation energy": 0.1}, "values": {"formation energy": -1.07}, "minus_measured": {"formation energy": 0.203}}], "meta-GGAs": [{"method": "LAK", "program": "VASP 6.6.1", "values": {"formation energy": -1.108}, "minus_measured": {"formation energy": 0.165}, "volume_above_measured_percent": 5.6}, {"method": "MS2", "program": "VASP 6.6.1", "values": {"formation energy": -1.119}, "minus_measured": {"formation energy": 0.154}, "volume_above_measured_percent": 7.0}, {"method": "OFR2", "program": "VASP 6.6.1", "notes": ["In our tests this functional took one or more elements, which it isn't run on, to energies that seem too low by over 0.1 eV per atom. A compound could do the same."], "values": {"formation energy": -1.118}, "minus_measured": {"formation energy": 0.155}, "volume_above_measured_percent": -0.3}, {"method": "revTPSS", "program": "VASP 6.6.1", "notes": ["In our tests this functional took one or more elements, which it isn't run on, to energies that seem too low by over 0.1 eV per atom. A compound could do the same."], "caution": "Some of these results are doubtful; see the notes after them.", "values": {"formation energy": -1.143}, "minus_measured": {"formation energy": 0.13}, "volume_above_measured_percent": 28.2}, {"method": "r²SCAN", "program": "our DFT code", "values": {"formation energy": -1.23, "cohesive energy": 2.64}, "minus_measured": {"formation energy": 0.043, "cohesive energy": 0.12}, "volume_above_measured_percent": 6.2, "vCPU_hours": 0.027, "longest_run": "Our DFT code, r²SCAN relaxation (3 atoms, 450 k-points, 3 steps): 5 s on 4 vCPUs (AMD EPYC)"}, {"method": "r²SCAN", "program": "VASP 6.6.1", "values": {"formation energy": -1.226, "cohesive energy": 2.63}, "minus_measured": {"formation energy": 0.047, "cohesive energy": 0.11}, "volume_above_measured_percent": 5.9}, {"method": "r²SCAN", "program": "ABINIT 10.8.3", "values": {"formation energy": -1.239}, "minus_measured": {"formation energy": 0.034}, "volume_above_measured_percent": 6.1}, {"method": "r²SCAN+D3", "program": "our DFT code", "values": {"formation energy": -1.227}, "minus_measured": {"formation energy": 0.046}, "volume_above_measured_percent": 0.6, "vCPU_hours": 0.022, "longest_run": "Our DFT code, r²SCAN+D3 relaxation (3 atoms, 450 k-points, 3 steps): 5 s on 4 vCPUs (AMD EPYC)"}, {"method": "r²SCAN+D4", "program": "our DFT code", "values": {"formation energy": -1.241}, "minus_measured": {"formation energy": 0.032}, "volume_above_measured_percent": 2.2, "vCPU_hours": 0.022, "longest_run": "Our DFT code, r²SCAN+D4 relaxation (3 atoms, 144 k-points, 6 steps): 4 s on 4 vCPUs (AMD EPYC)"}, {"method": "r²SCAN+rVV10", "program": "our DFT code", "values": {"formation energy": -1.223, "cohesive energy": 2.8}, "minus_measured": {"formation energy": 0.05, "cohesive energy": 0.28}, "volume_above_measured_percent": 0.3, "vCPU_hours": 0.022, "longest_run": "Our DFT code, r²SCAN+rVV10 relaxation (3 atoms, 450 k-points, 4 steps): 5 s on 4 vCPUs (AMD EPYC)"}, {"method": "r²SCAN-L", "program": "VASP 6.6.1", "notes": ["In our tests this functional took one or more elements, which it isn't run on, to energies that seem too low by over 0.1 eV per atom. A compound could do the same."], "values": {"formation energy": -1.156}, "minus_measured": {"formation energy": 0.117}, "volume_above_measured_percent": 4.3}, {"method": "SCAN", "program": "VASP 6.6.1", "values": {"formation energy": -1.178}, "minus_measured": {"formation energy": 0.095}, "volume_above_measured_percent": 4.3}, {"method": "r²SCAN+rVV10, corrected for spin–orbit coupling", "program": "our DFT code", "structure_from": "r²SCAN+rVV10", "spin_orbit_shift_from": {"formation energy": "r²SCAN+rVV10+SOC in our DFT code", "cohesive energy": "r²SCAN+rVV10+SOC in our DFT code"}, "values": {"formation energy": -1.204}, "minus_measured": {"formation energy": 0.069}, "vCPU_hours": 0.057, "longest_run": "Our DFT code, r²SCAN+rVV10+SOC single point with band energies (3 atoms, 75 k-points, with a search for the band edges over many further k-points): 12 s on 16 vCPUs (Intel Xeon)"}, {"method": "r²SCAN, corrected for spin–orbit coupling", "program": "our DFT code", "structure_from": "r²SCAN", "spin_orbit_shift_from": {"formation energy": "r²SCAN+SOC in our DFT code", "cohesive energy": "r²SCAN+SOC in our DFT code"}, "values": {"formation energy": -1.212}, "minus_measured": {"formation energy": 0.061}, "vCPU_hours": 0.0078, "longest_run": "Our DFT code, r²SCAN+SOC single point with band energies (3 atoms, 75 k-points, with a search for the band edges over many further k-points): 4 s on 4 vCPUs (AMD EPYC)"}], "hybrid functionals": [{"method": "B3LYP", "program": "our DFT code", "caution": "Some of these results are doubtful; see the notes after them.", "values": {"formation energy": -1.253}, "minus_measured": {"formation energy": 0.02}, "volume_above_measured_percent": 73.0, "vCPU_hours": 0.26, "longest_run": "Our DFT code, B3LYP relaxation (3 atoms, 36 k-points, 21 steps): 33 s on 16 vCPUs (AMD EPYC)"}, {"method": "HSE06", "program": "our DFT code", "values": {"formation energy": -1.209}, "minus_measured": {"formation energy": 0.064}, "volume_above_measured_percent": 13.2, "vCPU_hours": 0.17, "longest_run": "Our DFT code, HSE06 relaxation (3 atoms, 36 k-points, 7 steps): 17 s on 16 vCPUs (Intel Xeon)"}, {"method": "HSE06", "program": "VASP 6.6.1", "values": {"formation energy": -1.208}, "minus_measured": {"formation energy": 0.065}, "volume_above_measured_percent": 12.1}, {"method": "HSE06+D3", "program": "our DFT code", "values": {"formation energy": -1.215}, "minus_measured": {"formation energy": 0.058}, "volume_above_measured_percent": -5.6, "vCPU_hours": 0.15, "longest_run": "Our DFT code, HSE06+D3 relaxation (3 atoms, 36 k-points, 6 steps): 22 s on 16 vCPUs (Intel Xeon)"}, {"method": "HSEsol", "program": "our DFT code", "values": {"formation energy": -1.216}, "minus_measured": {"formation energy": 0.057}, "volume_above_measured_percent": 2.0, "vCPU_hours": 0.31, "longest_run": "Our DFT code, HSEsol relaxation (3 atoms, 36 k-points, 7 steps): 55 s on 16 vCPUs (Intel Xeon)"}, {"method": "PBE0", "program": "our DFT code", "values": {"formation energy": -1.222}, "minus_measured": {"formation energy": 0.051}, "volume_above_measured_percent": 13.6, "vCPU_hours": 0.15, "longest_run": "Our DFT code, PBE0 relaxation (3 atoms, 36 k-points, 7 steps): 15 s on 16 vCPUs (AMD EPYC)"}, {"method": "r²SCAN0", "program": "our DFT code", "values": {"formation energy": -1.316}, "minus_measured": {"formation energy": -0.043}, "volume_above_measured_percent": 5.4, "vCPU_hours": 0.13, "longest_run": "Our DFT code, r²SCAN0 relaxation (3 atoms, 36 k-points, 4 steps): 13 s on 16 vCPUs (Intel Xeon)"}, {"method": "r²SCANh", "program": "our DFT code", "values": {"formation energy": -1.268}, "minus_measured": {"formation energy": 0.005}, "volume_above_measured_percent": 5.9, "vCPU_hours": 0.082, "longest_run": "Our DFT code, r²SCANh relaxation (3 atoms, 36 k-points, 4 steps): 6 s on 16 vCPUs (AMD EPYC)"}, {"method": "HSE06, corrected for spin–orbit coupling", "program": "our DFT code", "structure_from": "HSE06", "spin_orbit_shift_from": {"formation energy": "r²SCAN+SOC in our DFT code"}, "values": {"formation energy": -1.19}, "minus_measured": {"formation energy": 0.083}, "vCPU_hours": 0.08, "longest_run": "Our DFT code, HSE06+SOC single point with band energies (3 atoms, 36 k-points, bands at 2 k-points): 16 s on 16 vCPUs (AMD EPYC)"}], "the RPA": [{"method": "RPA", "program": "VASP 6.6.1", "structure_from": "r²SCAN+rVV10", "uncertainty_of_the_calculation": {"formation energy": 0.03, "cohesive energy": 0.05}, "notes": ["The RPA's orbitals, r²SCAN's and not PBEsol's, were chosen here partly because they matched measured energies and volumes slightly better, in tests that may have included this crystal."], "values": {"formation energy": -1.29, "cohesive energy": 2.54}, "minus_measured": {"formation energy": -0.02, "cohesive energy": 0.02}}], "quantum Monte Carlo and coupled clusters": [{"method": "AFQMC", "program": "Our DFT code; VASP 6.6.1", "structure_from": "r²SCAN+rVV10", "uncertainty_of_the_calculation": {"cohesive energy": 0.06}, "notes": ["Our DFT code calculated the energy by auxiliary-field quantum Monte Carlo (AFQMC) for the structure that r²SCAN+rVV10 relaxed, in a supercell of 9 atoms at one k-point, with a basis made from PBEsol's orbitals. VASP carried it to the infinite crystal by the random-phase approximation (RPA) on Hartree–Fock orbitals."], "values": {"cohesive energy": 2.74}, "minus_measured": {"cohesive energy": 0.22}}, {"method": "diffusion Monte Carlo", "program": "QMCPACK 4.4.0; Quantum ESPRESSO 7.5", "structure_from": "r²SCAN+rVV10", "uncertainty_of_the_calculation": {"cohesive energy": 0.07}, "values": {"cohesive energy": 2.68}, "minus_measured": {"cohesive energy": 0.16}, "notes_on_the_results": {"notes": ["Spin–orbit coupling, which is left out, lowers the free atoms by about 0.21 eV per atom, by measured or calculated levels, so the cohesive energy of MgI₂ is too high by up to about that much, here and in a functional alike. In our tests this set-up bound four binary compounds of Mg or Al too weakly, by 0.05 to 0.12 eV per atom, so the cohesive energy of MgI₂ may be too low by about that much."]}}]}, "without_a_value": [{"methods": ["AM05 in VASP"], "why": "It gave no result. The electrons did not reach self-consistency."}], "notes_on_the_results": {"notes_on_several_methods": [{"methods": ["BLYP", "revPBE", "RPBE", "revTPSS", "B3LYP"], "note": "Its relaxation moved far from the starting structure, so its bonding may differ from the real crystal's."}, {"methods": ["BLYP", "revPBE", "RPBE", "revTPSS", "B3LYP"], "note": "Its layers, chains or molecules are all but unbound in this functional, so its volume probably depends on where the relaxation stopped."}]}}